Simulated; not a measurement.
{"formula": "AgF", "space_group": "Fm-3m", "property": "formation and cohesive energy", "units": {"formation energy": "eV per atom", "cohesive energy": "eV per atom"}, "notes": ["A measured enthalpy of formation is usually for about 298 K, and from the elements in their standard states. It includes zero-point motion and the heat that the compound and its elements take up from 0 K, which a calculated formation energy leaves out.", "The measured volume is a single paper's, mostly at room temperature, and other papers' can differ from it by 1 or 2%.", "The starting structure is a measured one from the Crystallography Open Database, with 2 atoms in the primitive cell.", "A method without structure_from relaxed the crystal itself. Its time sums all of its runs on this crystal, with any search of magnetic orders. A method with structure_from starts from that ground state, whose runs its time leaves out, and so does one with relaxed_again_from, which then relaxes the crystal by its own method. Runs on elements and free atoms, which many crystals share, are mostly left out too. Machines differ, so like runs' times can differ severalfold. K-points are counted before symmetry."], "measured": [{"quantity": "enthalpy of formation", "value": -1.06, "conditions": "at 298 K, from a thermochemical table, taken here to be of the form with space group Fm-3m", "source": "quoted by the CRC Handbook of Chemistry and Physics, 2000"}, {"quantity": "cohesive energy", "value": 2.95, "conditions": "as an enthalpy, which we made from the first enthalpy of formation above and the elements' measured enthalpies of atomisation at 298 K", "source": "for the elements, Cox et al., CODATA Key Values for Thermodynamics, 1989", "remark": "Vibrations, and the free atoms' spin–orbit coupling, usually put such a value below the cohesive energy that is calculated without them, most of all with light or with heavy elements."}], "calculated": {"learned potentials": [{"method": "MACE-MPA-0 (a learned potential that was trained on PBE), at its own relaxed structure and not DFT's", "program": "UPET 0.3.1; MACE 0.3.16; ASE 3.30", "values": {"formation energy": -0.947}, "minus_measured": {"formation energy": 0.113}, "vCPU_hours": 0.72, "longest_run": "The learned potentials MACE-MPA-0, PET-MAD, PET-OMat and PET-OMATPES, relaxation in each (11 atoms): 69 s on 4 vCPUs (AMD EPYC)", "time_is_shared_with": ["PET-MAD", "PET-OMATPES", "PET-OMat"]}, {"method": "PET-MAD (a learned potential that was trained on r²SCAN), at its own relaxed structure and not DFT's", "program": "UPET 0.3.1; MACE 0.3.16; ASE 3.30", "values": {"formation energy": -1.151}, "minus_measured": {"formation energy": -0.091}, "vCPU_hours": 0.72, "longest_run": "The learned potentials MACE-MPA-0, PET-MAD, PET-OMat and PET-OMATPES, relaxation in each (11 atoms): 69 s on 4 vCPUs (AMD EPYC)", "time_is_shared_with": ["PET-OMATPES", "PET-OMat", "MACE-MPA-0"]}, {"method": "PET-OMat (a learned potential that was trained on PBE), at its own relaxed structure and not DFT's", "program": "UPET 0.3.1; MACE 0.3.16; ASE 3.30", "values": {"formation energy": -0.953}, "minus_measured": {"formation energy": 0.107}, "vCPU_hours": 0.72, "longest_run": "The learned potentials MACE-MPA-0, PET-MAD, PET-OMat and PET-OMATPES, relaxation in each (11 atoms): 69 s on 4 vCPUs (AMD EPYC)", "time_is_shared_with": ["PET-MAD", "PET-OMATPES", "MACE-MPA-0"]}, {"method": "PET-OMATPES (a learned potential that was trained on r²SCAN), at its own relaxed structure and not DFT's", "program": "UPET 0.3.1; MACE 0.3.16; ASE 3.30", "values": {"formation energy": -1.141}, "minus_measured": {"formation energy": -0.081}, "vCPU_hours": 0.72, "longest_run": "The learned potentials MACE-MPA-0, PET-MAD, PET-OMat and PET-OMATPES, relaxation in each (11 atoms): 69 s on 4 vCPUs (AMD EPYC)", "time_is_shared_with": ["PET-MAD", "PET-OMat", "MACE-MPA-0"]}], "the local density approximation": [{"method": "LDA", "program": "our DFT code", "notes": ["Its PAW files were made for PBE, and in tests two programs' LDA formation energies typically differed by 0.01 eV per atom, and by 0.02 in oxides."], "values": {"formation energy": -0.926}, "minus_measured": {"formation energy": 0.134}, "volume_above_measured_percent": -7.7, "vCPU_hours": 0.057, "longest_run": "Our DFT code, LDA relaxation (2 atoms, 20×20×20 k-mesh, 3 steps): 18 s on 4 vCPUs (Intel Xeon)"}], "GGAs": [{"method": "BLYP", "program": "our DFT code", "values": {"formation energy": -1.074}, "minus_measured": {"formation energy": -0.014}, "volume_above_measured_percent": 11.7, "vCPU_hours": 0.042, "longest_run": "Our DFT code, BLYP relaxation (2 atoms, 14×14×14 k-mesh, 7 steps): 7 s on 4 vCPUs (Intel Xeon)"}, {"method": "PBE", "program": "VASP 6.6.1", "values": {"formation energy": -0.929}, "minus_measured": {"formation energy": 0.131}, "volume_above_measured_percent": 6.5}, {"method": "PBE", "program": "our DFT code", "values": {"formation energy": -0.928}, "minus_measured": {"formation energy": 0.132}, "volume_above_measured_percent": 6.5, "vCPU_hours": 0.11, "longest_run": "Our DFT code, PBE relaxation (2 atoms, 14×14×14 k-mesh, 5 steps): 24 s on 4 vCPUs (Intel Xeon)"}, {"method": "PBEsol", "program": "our DFT code", "values": {"formation energy": -0.833}, "minus_measured": {"formation energy": 0.227}, "volume_above_measured_percent": -1.9, "vCPU_hours": 0.068, "longest_run": "Our DFT code, PBEsol relaxation (2 atoms, 19×19×19 k-mesh, 3 steps): 20 s on 4 vCPUs (Intel Xeon)"}, {"method": "PBEsol", "program": "VASP 6.6.1", "values": {"formation energy": -0.837}, "minus_measured": {"formation energy": 0.223}, "volume_above_measured_percent": -1.9}, {"method": "revPBE", "program": "our DFT code", "values": {"formation energy": -0.897}, "minus_measured": {"formation energy": 0.163}, "volume_above_measured_percent": 13.1, "vCPU_hours": 0.059, "longest_run": "Our DFT code, revPBE relaxation (2 atoms, 14×14×14 k-mesh, 7 steps): 23 s on 4 vCPUs (Intel Xeon)"}, {"method": "RPBE", "program": "our DFT code", "values": {"formation energy": -0.929}, "minus_measured": {"formation energy": 0.131}, "volume_above_measured_percent": 15.7, "vCPU_hours": 0.046, "longest_run": "Our DFT code, RPBE relaxation (2 atoms, 14×14×14 k-mesh, 7 steps): 8 s on 4 vCPUs (Intel Xeon)"}], "GGAs with dispersion forces": [{"method": "BEEF-vdW", "program": "VASP 6.6.1", "values": {"formation energy": -1.101}, "minus_measured": {"formation energy": -0.041}, "volume_above_measured_percent": 11.5}, {"method": "optB86b-vdW", "program": "VASP 6.6.1", "values": {"formation energy": -0.971}, "minus_measured": {"formation energy": 0.089}, "volume_above_measured_percent": 1.3}, {"method": "optB88-vdW", "program": "VASP 6.6.1", "values": {"formation energy": -1.053}, "minus_measured": {"formation energy": 0.007}, "volume_above_measured_percent": 2.9}, {"method": "PBE+D3", "program": "our DFT code", "values": {"formation energy": -0.873}, "minus_measured": {"formation energy": 0.187}, "volume_above_measured_percent": 2.5, "vCPU_hours": 0.077, "longest_run": "Our DFT code, PBE+D3 single point (4 atoms, 256 k-points, spin-polarised, light settings): 17 s on 4 vCPUs (Intel Xeon)"}, {"method": "rev-vdW-DF2", "program": "VASP 6.6.1", "values": {"formation energy": -0.967}, "minus_measured": {"formation energy": 0.093}, "volume_above_measured_percent": 2.1}, {"method": "revPBE+D3", "program": "our DFT code", "values": {"formation energy": -0.79}, "minus_measured": {"formation energy": 0.27}, "volume_above_measured_percent": 4.4, "vCPU_hours": 0.058, "longest_run": "Our DFT code, revPBE+D3 relaxation (2 atoms, 19×19×19 k-mesh, 3 steps): 13 s on 4 vCPUs (Intel Xeon)"}, {"method": "rVV10", "program": "VASP 6.6.1", "values": {"formation energy": -1.06}, "minus_measured": {"formation energy": 0.0}, "volume_above_measured_percent": 3.7}, {"method": "vdW-DF-cx", "program": "VASP 6.6.1", "values": {"formation energy": -0.887}, "minus_measured": {"formation energy": 0.173}, "volume_above_measured_percent": -0.4}, {"method": "vdW-DF2", "program": "VASP 6.6.1", "values": {"formation energy": -1.257}, "minus_measured": {"formation energy": -0.197}, "volume_above_measured_percent": 12.6}, {"method": "vdW-DF3-opt2", "program": "VASP 6.6.1", "values": {"formation energy": -0.98}, "minus_measured": {"formation energy": 0.08}, "volume_above_measured_percent": 1.0}, {"method": "BEEF-vdW, with its ensemble's spread", "program": "VASP 6.6.1", "relaxed_again_from": "r²SCAN", "uncertainty_of_the_calculation": {"formation energy": 0.24}, "values": {"formation energy": -1.101}, "minus_measured": {"formation energy": -0.041}}], "meta-GGAs": [{"method": "LAK", "program": "VASP 6.6.1", "values": {"formation energy": -1.452}, "minus_measured": {"formation energy": -0.392}, "volume_above_measured_percent": 4.7}, {"method": "MS2", "program": "VASP 6.6.1", "values": {"formation energy": -0.808}, "minus_measured": {"formation energy": 0.252}, "volume_above_measured_percent": -0.2}, {"method": "OFR2", "program": "VASP 6.6.1", "notes": ["In our tests this functional took one or more elements, which it isn't run on, to energies that seem too low by over 0.1 eV per atom. A compound could do the same."], "values": {"formation energy": -0.913}, "minus_measured": {"formation energy": 0.147}, "volume_above_measured_percent": -2.1}, {"method": "revTPSS", "program": "VASP 6.6.1", "notes": ["In our tests this functional took one or more elements, which it isn't run on, to energies that seem too low by over 0.1 eV per atom. A compound could do the same."], "values": {"formation energy": -0.782}, "minus_measured": {"formation energy": 0.278}, "volume_above_measured_percent": -0.6}, {"method": "r²SCAN", "program": "our DFT code", "values": {"formation energy": -1.139, "cohesive energy": 3.01}, "minus_measured": {"formation energy": -0.079, "cohesive energy": 0.06}, "volume_above_measured_percent": 0.1, "vCPU_hours": 0.059, "longest_run": "Our DFT code, r²SCAN single point (4 atoms, 432 k-points, spin-polarised, light settings): 12 s on 4 vCPUs (Intel Xeon)"}, {"method": "r²SCAN", "program": "VASP 6.6.1", "values": {"formation energy": -1.147, "cohesive energy": 3.0}, "minus_measured": {"formation energy": -0.087, "cohesive energy": 0.05}, "volume_above_measured_percent": 0.1}, {"method": "r²SCAN", "program": "ABINIT 10.8.3", "notes": ["With this program's PAW files, the formation energies of some oxides, nitrides and fluorides lay 0.04 to 0.07 eV per atom from another program's in tests."], "values": {"formation energy": -1.121}, "minus_measured": {"formation energy": -0.061}, "volume_above_measured_percent": 0.2}, {"method": "r²SCAN+D3", "program": "our DFT code", "values": {"formation energy": -1.116}, "minus_measured": {"formation energy": -0.056}, "volume_above_measured_percent": -1.6, "vCPU_hours": 0.067, "longest_run": "Our DFT code, r²SCAN+D3 relaxation (2 atoms, 19×19×19 k-mesh, 3 steps): 17 s on 4 vCPUs (Intel Xeon)"}, {"method": "r²SCAN+D4", "program": "our DFT code", "values": {"formation energy": -1.139}, "minus_measured": {"formation energy": -0.079}, "volume_above_measured_percent": -1.2, "vCPU_hours": 0.064, "longest_run": "Our DFT code, r²SCAN+D4 relaxation (2 atoms, 14×14×14 k-mesh, 4 steps): 13 s on 4 vCPUs (Intel Xeon)"}, {"method": "r²SCAN+rVV10", "program": "our DFT code", "values": {"formation energy": -1.139, "cohesive energy": 3.17}, "minus_measured": {"formation energy": -0.079, "cohesive energy": 0.22}, "volume_above_measured_percent": -2.1, "vCPU_hours": 0.077, "longest_run": "Our DFT code, r²SCAN+rVV10 single point (4 atoms, 432 k-points, spin-polarised, light settings): 11 s on 4 vCPUs (Intel Xeon)"}, {"method": "r²SCAN-L", "program": "VASP 6.6.1", "notes": ["In our tests this functional took one or more elements, which it isn't run on, to energies that seem too low by over 0.1 eV per atom. A compound could do the same."], "values": {"formation energy": -1.101}, "minus_measured": {"formation energy": -0.041}, "volume_above_measured_percent": 1.7}, {"method": "SCAN", "program": "VASP 6.6.1", "values": {"formation energy": -1.107}, "minus_measured": {"formation energy": -0.047}, "volume_above_measured_percent": -0.9}], "hybrid functionals": [{"method": "B3LYP", "program": "our DFT code", "values": {"formation energy": -1.201}, "minus_measured": {"formation energy": -0.141}, "volume_above_measured_percent": 8.4, "vCPU_hours": 1.2, "longest_run": "Our DFT code, B3LYP relaxation (2 atoms, 11×11×11 k-mesh, 4 steps): 2.6 min on 16 vCPUs (Intel Xeon)"}, {"method": "HSE06", "program": "our DFT code", "values": {"formation energy": -1.062}, "minus_measured": {"formation energy": -0.002}, "volume_above_measured_percent": 5.0, "vCPU_hours": 1.3, "longest_run": "Our DFT code, HSE06 relaxation (2 atoms, 11×11×11 k-mesh, 4 steps): 3.0 min on 16 vCPUs (Intel Xeon)"}, {"method": "HSE06", "program": "VASP 6.6.1", "values": {"formation energy": -1.06}, "minus_measured": {"formation energy": 0.0}, "volume_above_measured_percent": 4.8}, {"method": "HSE06+D3", "program": "our DFT code", "values": {"formation energy": -0.967}, "minus_measured": {"formation energy": 0.093}, "volume_above_measured_percent": 0.4, "vCPU_hours": 1.8, "longest_run": "Our DFT code, HSE06+D3 relaxation (2 atoms, 12×12×12 k-mesh, 4 steps): 4.7 min on 16 vCPUs (Intel Xeon)"}, {"method": "HSEsol", "program": "our DFT code", "values": {"formation energy": -0.994}, "minus_measured": {"formation energy": 0.066}, "volume_above_measured_percent": -1.4, "vCPU_hours": 0.72, "longest_run": "Our DFT code, HSEsol single point (2 atoms, 11×11×11 k-mesh): 42 s on 16 vCPUs (Intel Xeon)"}, {"method": "PBE0", "program": "our DFT code", "values": {"formation energy": -1.075}, "minus_measured": {"formation energy": -0.015}, "volume_above_measured_percent": 4.5, "vCPU_hours": 2.1, "longest_run": "Our DFT code, PBE0 relaxation (2 atoms, 11×11×11 k-mesh, 4 steps): 5.3 min on 16 vCPUs (Intel Xeon)"}, {"method": "r²SCAN0", "program": "our DFT code", "values": {"formation energy": -1.248}, "minus_measured": {"formation energy": -0.188}, "volume_above_measured_percent": 0.1, "vCPU_hours": 0.81, "longest_run": "Our DFT code, r²SCAN0 single point (2 atoms, 11×11×11 k-mesh, spin-polarised): 71 s on 16 vCPUs (Intel Xeon)"}, {"method": "r²SCANh", "program": "our DFT code", "values": {"formation energy": -1.182}, "minus_measured": {"formation energy": -0.122}, "volume_above_measured_percent": 0.1, "vCPU_hours": 1.5, "longest_run": "Our DFT code, r²SCANh single point (2 atoms, 11×11×11 k-mesh, spin-polarised): 2.3 min on 16 vCPUs (Intel Xeon)"}], "the RPA": [{"method": "RPA", "program": "VASP 6.6.1", "structure_from": "r²SCAN", "uncertainty_of_the_calculation": {"formation energy": 0.03, "cohesive energy": 0.07}, "notes": ["The RPA's orbitals, r²SCAN's and not PBEsol's, were chosen here partly because they matched measured energies and volumes slightly better, in tests that may have included this crystal."], "values": {"formation energy": -1.02, "cohesive energy": 2.76}, "minus_measured": {"formation energy": 0.04, "cohesive energy": -0.19}}]}, "without_a_value": [{"methods": ["AM05 in VASP"], "why": "It ran, and gave no value of this that we count. Its report says: Elemental F couldn't be calculated in AM05, so there is no formation energy."}, {"methods": ["AFQMC on cohesion, on r²SCAN in our DFT code"], "why": "Our set-up doesn't run it: As it's set up here, AFQMC walks closed shells at one k-point, so it takes only an insulator without moments, and this crystal isn't one."}, {"methods": ["diffusion Monte Carlo on cohesion, on r²SCAN in our DFT code"], "why": "Our set-up doesn't run it: As it's set up here, diffusion Monte Carlo takes only an insulator without moments, and this crystal isn't one."}]}